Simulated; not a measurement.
{"formula": "Nb3Sn", "space_group": "Pm-3n", "property": "Sommerfeld coefficient", "units": {"Sommerfeld coefficient": "mJ/(mol K²)"}, "notes": ["A measured coefficient includes the enhancement of the electrons' mass by phonons and by spin fluctuations.", "The measured volume is a single paper's, mostly at room temperature, and other papers' can differ from it by 1 or 2%.", "A value from a ground state's bands leaves out spin–orbit coupling.", "The starting structure is a measured one from the Crystallography Open Database, with 8 atoms in the primitive cell.", "Each ground state has the lowest of a few collinear magnetic orders, which needn't be the real crystal's.", "A method without structure_from relaxed the crystal itself. Its time sums all of its runs on this crystal, with any search of magnetic orders. A method with structure_from starts from that ground state, whose runs its time leaves out, and so does one with relaxed_again_from, which then relaxes the crystal by its own method. Runs on elements and free atoms, which many crystals share, are mostly left out too. Machines differ, so like runs' times can differ severalfold. K-points are counted before symmetry."], "measured": [{"quantity": "Sommerfeld coefficient", "value": 54.8, "conditions": "below 22 K, by relaxation calorimetry, on a polycrystal", "source": "Guritanu et al., arXiv:cond-mat/0403590, 2004"}], "calculated": {"the local density approximation": [{"method": "LDA's bands alone, averaged over about 0.1 eV", "program": "our DFT code", "values": {"Sommerfeld coefficient": 17.2}, "minus_measured": {"Sommerfeld coefficient": -37.6}, "volume_above_measured_percent": -3.8, "magnetic_order": "none", "vCPU_hours": 0.24, "longest_run": "Our DFT code, LDA single point (16 atoms, 128 k-points, spin-polarised, light settings): 42 s on 4 vCPUs (Intel Xeon)"}], "GGAs": [{"method": "AM05's bands alone, averaged over about 0.1 eV", "program": "VASP 6.6.1", "values": {"Sommerfeld coefficient": 17.6}, "minus_measured": {"Sommerfeld coefficient": -37.2}, "volume_above_measured_percent": -2.1, "magnetic_order": "none"}, {"method": "BLYP's bands alone, averaged over about 0.1 eV", "program": "our DFT code", "values": {"Sommerfeld coefficient": 19.0}, "minus_measured": {"Sommerfeld coefficient": -35.8}, "volume_above_measured_percent": 6.0, "magnetic_order": "none", "vCPU_hours": 0.28, "longest_run": "Our DFT code, BLYP relaxation (8 atoms, 256 k-points, 6 steps): 37 s on 4 vCPUs (Intel Xeon)"}, {"method": "PBE's bands alone, averaged over about 0.1 eV", "program": "VASP 6.6.1", "values": {"Sommerfeld coefficient": 18.2}, "minus_measured": {"Sommerfeld coefficient": -36.6}, "volume_above_measured_percent": 1.6, "magnetic_order": "none"}, {"method": "PBE's bands alone, averaged over about 0.1 eV", "program": "our DFT code", "values": {"Sommerfeld coefficient": 18.0}, "minus_measured": {"Sommerfeld coefficient": -36.8}, "volume_above_measured_percent": 1.7, "magnetic_order": "none", "vCPU_hours": 0.22, "longest_run": "Our DFT code, PBE single point (16 atoms, 128 k-points, spin-polarised, light settings): 39 s on 4 vCPUs (AMD EPYC)"}, {"method": "PBEsol's bands alone, averaged over about 0.1 eV", "program": "our DFT code", "values": {"Sommerfeld coefficient": 17.5}, "minus_measured": {"Sommerfeld coefficient": -37.3}, "volume_above_measured_percent": -1.7, "magnetic_order": "none", "vCPU_hours": 0.3, "longest_run": "Our DFT code, PBEsol single point (16 atoms, 128 k-points, spin-polarised, light settings): 69 s on 4 vCPUs (Intel Xeon)"}, {"method": "PBEsol's bands alone, averaged over about 0.1 eV", "program": "VASP 6.6.1", "values": {"Sommerfeld coefficient": 17.7}, "minus_measured": {"Sommerfeld coefficient": -37.1}, "volume_above_measured_percent": -1.8, "magnetic_order": "none"}, {"method": "revPBE's bands alone, averaged over about 0.1 eV", "program": "our DFT code", "values": {"Sommerfeld coefficient": 18.2}, "minus_measured": {"Sommerfeld coefficient": -36.6}, "volume_above_measured_percent": 3.0, "magnetic_order": "none", "vCPU_hours": 0.32, "longest_run": "Our DFT code, revPBE single point (16 atoms, 128 k-points, spin-polarised, light settings): 85 s on 4 vCPUs (Intel Xeon)"}, {"method": "RPBE's bands alone, averaged over about 0.1 eV", "program": "our DFT code", "values": {"Sommerfeld coefficient": 18.2}, "minus_measured": {"Sommerfeld coefficient": -36.6}, "volume_above_measured_percent": 3.5, "magnetic_order": "none", "vCPU_hours": 0.34, "longest_run": "Our DFT code, RPBE single point (16 atoms, 128 k-points, spin-polarised, light settings): 74 s on 4 vCPUs (Intel Xeon)"}], "GGAs with dispersion forces": [{"method": "BEEF-vdW's bands alone, averaged over about 0.1 eV", "program": "VASP 6.6.1", "values": {"Sommerfeld coefficient": 18.4}, "minus_measured": {"Sommerfeld coefficient": -36.4}, "volume_above_measured_percent": 2.1, "magnetic_order": "none"}, {"method": "optB86b-vdW's bands alone, averaged over about 0.1 eV", "program": "VASP 6.6.1", "values": {"Sommerfeld coefficient": 18.0}, "minus_measured": {"Sommerfeld coefficient": -36.8}, "volume_above_measured_percent": -0.3, "magnetic_order": "none"}, {"method": "optB88-vdW's bands alone, averaged over about 0.1 eV", "program": "VASP 6.6.1", "values": {"Sommerfeld coefficient": 18.3}, "minus_measured": {"Sommerfeld coefficient": -36.5}, "volume_above_measured_percent": 1.3, "magnetic_order": "none"}, {"method": "PBE+D3's bands alone, averaged over about 0.1 eV", "program": "our DFT code", "values": {"Sommerfeld coefficient": 17.5}, "minus_measured": {"Sommerfeld coefficient": -37.3}, "volume_above_measured_percent": -1.9, "magnetic_order": "none", "vCPU_hours": 0.22, "longest_run": "Our DFT code, PBE+D3 single point (16 atoms, 128 k-points, spin-polarised, light settings): 36 s on 4 vCPUs (AMD EPYC)"}, {"method": "rev-vdW-DF2's bands alone, averaged over about 0.1 eV", "program": "VASP 6.6.1", "values": {"Sommerfeld coefficient": 18.0}, "minus_measured": {"Sommerfeld coefficient": -36.8}, "volume_above_measured_percent": 0.0, "magnetic_order": "none"}, {"method": "revPBE+D3's bands alone, averaged over about 0.1 eV", "program": "our DFT code", "values": {"Sommerfeld coefficient": 17.1}, "minus_measured": {"Sommerfeld coefficient": -37.7}, "volume_above_measured_percent": -3.8, "magnetic_order": "none", "vCPU_hours": 0.21, "longest_run": "Our DFT code, revPBE+D3 single point (16 atoms, 128 k-points, spin-polarised, light settings): 45 s on 4 vCPUs (Intel Xeon)"}, {"method": "rVV10's bands alone, averaged over about 0.1 eV", "program": "VASP 6.6.1", "values": {"Sommerfeld coefficient": 18.3}, "minus_measured": {"Sommerfeld coefficient": -36.5}, "volume_above_measured_percent": 3.7, "magnetic_order": "none"}, {"method": "vdW-DF-cx's bands alone, averaged over about 0.1 eV", "program": "VASP 6.6.1", "values": {"Sommerfeld coefficient": 17.7}, "minus_measured": {"Sommerfeld coefficient": -37.1}, "volume_above_measured_percent": -1.3, "magnetic_order": "none"}, {"method": "vdW-DF2's bands alone, averaged over about 0.1 eV", "program": "VASP 6.6.1", "values": {"Sommerfeld coefficient": 19.0}, "minus_measured": {"Sommerfeld coefficient": -35.8}, "volume_above_measured_percent": 8.2, "magnetic_order": "none"}, {"method": "vdW-DF3-opt2's bands alone, averaged over about 0.1 eV", "program": "VASP 6.6.1", "values": {"Sommerfeld coefficient": 18.0}, "minus_measured": {"Sommerfeld coefficient": -36.8}, "volume_above_measured_percent": -0.3, "magnetic_order": "none"}], "meta-GGAs": [{"method": "LAK's bands alone, averaged over about 0.1 eV", "program": "VASP 6.6.1", "qualified_as": {"Sommerfeld coefficient": "in its own ferromagnetic order"}, "values": {"Sommerfeld coefficient": 10.9}, "minus_measured": {"Sommerfeld coefficient": -43.9}, "volume_above_measured_percent": 5.5, "magnetic_order": "ferromagnetic, too faint to trust"}, {"method": "MS2's bands alone, averaged over about 0.1 eV", "program": "VASP 6.6.1", "values": {"Sommerfeld coefficient": 17.3}, "minus_measured": {"Sommerfeld coefficient": -37.5}, "volume_above_measured_percent": -0.7, "magnetic_order": "none"}, {"method": "r²SCAN's bands alone, averaged over about 0.1 eV", "program": "our DFT code", "qualified_as": {"Sommerfeld coefficient": "in its own ferromagnetic order"}, "values": {"Sommerfeld coefficient": 13.0}, "minus_measured": {"Sommerfeld coefficient": -41.8}, "volume_above_measured_percent": 0.9, "magnetic_order": "ferromagnetic, undecided", "vCPU_hours": 0.55, "longest_run": "Our DFT code, r²SCAN single point (16 atoms, 128 k-points, spin-polarised, light settings): 70 s on 4 vCPUs (AMD EPYC)"}, {"method": "r²SCAN's bands alone, averaged over about 0.1 eV", "program": "VASP 6.6.1", "qualified_as": {"Sommerfeld coefficient": "in its own ferromagnetic order"}, "values": {"Sommerfeld coefficient": 13.1}, "minus_measured": {"Sommerfeld coefficient": -41.7}, "volume_above_measured_percent": 0.9, "magnetic_order": "ferromagnetic, undecided"}, {"method": "r²SCAN's bands alone, averaged over about 0.1 eV", "program": "ABINIT 10.8.3", "qualified_as": {"Sommerfeld coefficient": "in its own ferromagnetic order"}, "values": {"Sommerfeld coefficient": 13.2}, "minus_measured": {"Sommerfeld coefficient": -41.6}, "volume_above_measured_percent": 0.7, "magnetic_order": "ferromagnetic, undecided"}, {"method": "r²SCAN+D3's bands alone, averaged over about 0.1 eV", "program": "our DFT code", "qualified_as": {"Sommerfeld coefficient": "in its own ferromagnetic order"}, "values": {"Sommerfeld coefficient": 12.7}, "minus_measured": {"Sommerfeld coefficient": -42.1}, "volume_above_measured_percent": -0.8, "magnetic_order": "ferromagnetic, undecided", "vCPU_hours": 0.58, "longest_run": "Our DFT code, r²SCAN+D3 single point (16 atoms, 128 k-points, spin-polarised, light settings): 59 s on 4 vCPUs (AMD EPYC)"}, {"method": "r²SCAN+D4's bands alone, averaged over about 0.1 eV", "program": "our DFT code", "qualified_as": {"Sommerfeld coefficient": "in its own ferromagnetic order"}, "values": {"Sommerfeld coefficient": 12.9}, "minus_measured": {"Sommerfeld coefficient": -41.9}, "volume_above_measured_percent": 0.3, "magnetic_order": "ferromagnetic, undecided", "vCPU_hours": 0.58, "longest_run": "Our DFT code, r²SCAN+D4 single point (16 atoms, 128 k-points, spin-polarised, light settings): 2.0 min on 4 vCPUs (Intel Xeon)"}, {"method": "r²SCAN+rVV10's bands alone, averaged over about 0.1 eV", "program": "our DFT code", "qualified_as": {"Sommerfeld coefficient": "in its own ferromagnetic order"}, "values": {"Sommerfeld coefficient": 12.9}, "minus_measured": {"Sommerfeld coefficient": -41.9}, "volume_above_measured_percent": 0.0, "magnetic_order": "ferromagnetic, undecided", "vCPU_hours": 0.83, "longest_run": "Our DFT code, r²SCAN+rVV10 single point (8 atoms, 686 k-points, spin-polarised): 70 s on 4 vCPUs (Intel Xeon)"}, {"method": "SCAN's bands alone, averaged over about 0.1 eV", "program": "VASP 6.6.1", "qualified_as": {"Sommerfeld coefficient": "in its own ferromagnetic order"}, "values": {"Sommerfeld coefficient": 15.2}, "minus_measured": {"Sommerfeld coefficient": -39.6}, "volume_above_measured_percent": 0.2, "magnetic_order": "ferromagnetic, undecided"}]}, "without_a_value": [{"methods": ["revTPSS in VASP"], "why": "Our set-up doesn't run it."}, {"methods": ["r²SCAN-L in VASP"], "why": "Our set-up doesn't run it."}, {"methods": ["OFR2 in VASP"], "why": "It gave no result. The electrons did not reach self-consistency."}]}